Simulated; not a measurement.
{"formula": "CeO2", "space_group": "Fm-3m", "property": "cell", "units": {"volume": "Å³ per atom", "a": "Å"}, "notes": ["The measured volume is a single paper's, mostly at room temperature, and other papers' can differ from it by 1 or 2%.", "A calculated cell leaves out zero-point and thermal expansion, unless its method names them.", "The starting structure is a measured one from the Crystallography Open Database, with 3 atoms in the primitive cell.", "A method without structure_from relaxed the crystal itself. Its time sums all of its runs on this crystal, with any search of magnetic orders. A method with structure_from starts from that ground state, whose runs its time leaves out, and so does one with relaxed_again_from, which then relaxes the crystal by its own method. Runs on elements and free atoms, which many crystals share, are mostly left out too. Machines differ, so like runs' times can differ severalfold. K-points are counted before symmetry."], "measured": [{"quantity": "volume", "value": 13.2, "conditions": "at 295 K", "source": "Artini et al., Inorganic Chemistry, 2015; COD 4343161"}, {"quantity": "a", "value": 5.41, "conditions": "at 295 K", "source": "Artini et al., Inorganic Chemistry, 2015; COD 4343161"}], "calculated": {"learned potentials": [{"method": "MACE-MPA-0 (a learned potential that was trained on PBE), at its own relaxed structure and not DFT's", "program": "UPET 0.3.1; MACE 0.3.16; ASE 3.30", "calculation": "a look by learned potentials", "values": {"volume": 13.57}, "minus_measured": {"volume": 0.37}, "vCPU_hours": 0.18, "longest_run": "The learned potentials MACE-MPA-0, PET-MAD, PET-OMat and PET-OMATPES, relaxation in each (8 atoms): 48 s on 4 vCPUs (AMD EPYC)", "time_is_shared_with": ["PET-OMATPES", "PET-OMat"]}, {"method": "PET-OMat (a learned potential that was trained on PBE), at its own relaxed structure and not DFT's", "program": "UPET 0.3.1; MACE 0.3.16; ASE 3.30", "calculation": "a look by learned potentials", "values": {"volume": 13.59}, "minus_measured": {"volume": 0.39}, "vCPU_hours": 0.18, "longest_run": "The learned potentials MACE-MPA-0, PET-MAD, PET-OMat and PET-OMATPES, relaxation in each (8 atoms): 48 s on 4 vCPUs (AMD EPYC)", "time_is_shared_with": ["PET-OMATPES", "MACE-MPA-0"]}, {"method": "PET-OMATPES (a learned potential that was trained on r²SCAN), at its own relaxed structure and not DFT's", "program": "UPET 0.3.1; MACE 0.3.16; ASE 3.30", "calculation": "a look by learned potentials", "values": {"volume": 13.38}, "minus_measured": {"volume": 0.18}, "vCPU_hours": 0.18, "longest_run": "The learned potentials MACE-MPA-0, PET-MAD, PET-OMat and PET-OMATPES, relaxation in each (8 atoms): 48 s on 4 vCPUs (AMD EPYC)", "time_is_shared_with": ["PET-OMat", "MACE-MPA-0"]}], "the local density approximation": [{"method": "LDA", "program": "our DFT code", "values": {"volume": 12.82, "a": 5.358}, "minus_measured": {"volume": -0.38, "a": -0.052}, "volume_above_measured_percent": -2.8, "vCPU_hours": 0.024, "longest_run": "Our DFT code, LDA single point (3 atoms, 6×6×6 k-mesh, spin-polarised): 6 s on 4 vCPUs (Intel Xeon)"}], "GGAs": [{"method": "AM05", "program": "VASP 6.6.1", "values": {"volume": 13.15, "a": 5.404}, "minus_measured": {"volume": -0.05, "a": -0.006}, "volume_above_measured_percent": -0.3}, {"method": "BLYP", "program": "our DFT code", "values": {"volume": 14.14, "a": 5.536}, "minus_measured": {"volume": 0.94, "a": 0.126}, "volume_above_measured_percent": 7.1, "vCPU_hours": 0.019, "longest_run": "Our DFT code, BLYP single point (3 atoms, 6×6×6 k-mesh, spin-polarised): 6 s on 4 vCPUs (Intel Xeon)"}, {"method": "PBE", "program": "VASP 6.6.1", "values": {"volume": 13.6, "a": 5.465}, "minus_measured": {"volume": 0.4, "a": 0.055}, "volume_above_measured_percent": 3.1}, {"method": "PBE", "program": "our DFT code", "values": {"volume": 13.59, "a": 5.464}, "minus_measured": {"volume": 0.39, "a": 0.054}, "volume_above_measured_percent": 3.0, "vCPU_hours": 0.019, "longest_run": "Our DFT code, PBE relaxation (3 atoms, 6×6×6 k-mesh, 5 steps): 6 s on 4 vCPUs (Intel Xeon)"}, {"method": "PBEsol", "program": "our DFT code", "values": {"volume": 13.11, "a": 5.398}, "minus_measured": {"volume": -0.09, "a": -0.012}, "volume_above_measured_percent": -0.7, "vCPU_hours": 0.018, "longest_run": "Our DFT code, PBEsol relaxation (3 atoms, 6×6×6 k-mesh, 5 steps): 6 s on 4 vCPUs (Intel Xeon)"}, {"method": "PBEsol", "program": "VASP 6.6.1", "values": {"volume": 13.13, "a": 5.401}, "minus_measured": {"volume": -0.07, "a": -0.009}, "volume_above_measured_percent": -0.5}, {"method": "revPBE", "program": "our DFT code", "values": {"volume": 13.82, "a": 5.494}, "minus_measured": {"volume": 0.62, "a": 0.084}, "volume_above_measured_percent": 4.7, "vCPU_hours": 0.02, "longest_run": "Our DFT code, revPBE relaxation (3 atoms, 6×6×6 k-mesh, 5 steps): 6 s on 4 vCPUs (Intel Xeon)"}, {"method": "RPBE", "program": "our DFT code", "values": {"volume": 13.91, "a": 5.506}, "minus_measured": {"volume": 0.71, "a": 0.096}, "volume_above_measured_percent": 5.4, "vCPU_hours": 0.02, "longest_run": "Our DFT code, RPBE relaxation (3 atoms, 6×6×6 k-mesh, 5 steps): 6 s on 4 vCPUs (Intel Xeon)"}, {"method": "PBEsol, at 300 K with vibrations, on the crystal relaxed again in that", "program": "Our DFT code; the learned potential PET-OMat", "relaxed_again_from": "r²SCAN", "calculation": "quasi-harmonic phonons", "notes": ["Learned potentials only chose its wavevectors and screened its stability."], "values": {"volume": 13.27}, "details": {"volume": "and 13.11 without them"}, "minus_measured": {"volume": 0.07}, "vCPU_hours": 0.39, "longest_run": "Our DFT code, PBEsol single point (12 atoms, 128 k-points): 30 s on 4 vCPUs (Intel Xeon Platinum 8488C)"}], "GGAs with dispersion forces": [{"method": "BEEF-vdW", "program": "VASP 6.6.1", "values": {"volume": 13.89, "a": 5.503}, "minus_measured": {"volume": 0.69, "a": 0.093}, "volume_above_measured_percent": 5.3}, {"method": "optB86b-vdW", "program": "VASP 6.6.1", "values": {"volume": 13.41, "a": 5.439}, "minus_measured": {"volume": 0.21, "a": 0.029}, "volume_above_measured_percent": 1.6}, {"method": "optB88-vdW", "program": "VASP 6.6.1", "values": {"volume": 13.6, "a": 5.464}, "minus_measured": {"volume": 0.4, "a": 0.054}, "volume_above_measured_percent": 3.0}, {"method": "PBE+D3", "program": "our DFT code", "values": {"volume": 13.36, "a": 5.433}, "minus_measured": {"volume": 0.16, "a": 0.023}, "volume_above_measured_percent": 1.3, "vCPU_hours": 0.017, "longest_run": "Our DFT code, PBE+D3 single point (3 atoms, 6×6×6 k-mesh, spin-polarised): 6 s on 4 vCPUs (Intel Xeon)"}, {"method": "rev-vdW-DF2", "program": "VASP 6.6.1", "values": {"volume": 13.44, "a": 5.443}, "minus_measured": {"volume": 0.24, "a": 0.033}, "volume_above_measured_percent": 1.8}, {"method": "revPBE+D3", "program": "our DFT code", "values": {"volume": 13.37, "a": 5.434}, "minus_measured": {"volume": 0.17, "a": 0.024}, "volume_above_measured_percent": 1.3, "vCPU_hours": 0.014, "longest_run": "Our DFT code, revPBE+D3 single point (3 atoms, 6×6×6 k-mesh, spin-polarised): 5 s on 4 vCPUs (Intel Xeon)"}, {"method": "rVV10", "program": "VASP 6.6.1", "values": {"volume": 13.9, "a": 5.504}, "minus_measured": {"volume": 0.7, "a": 0.094}, "volume_above_measured_percent": 5.3}, {"method": "vdW-DF-cx", "program": "VASP 6.6.1", "values": {"volume": 13.26, "a": 5.419}, "minus_measured": {"volume": 0.06, "a": 0.009}, "volume_above_measured_percent": 0.5}, {"method": "vdW-DF2", "program": "VASP 6.6.1", "values": {"volume": 14.54, "a": 5.587}, "minus_measured": {"volume": 1.34, "a": 0.177}, "volume_above_measured_percent": 10.2}, {"method": "vdW-DF3-opt2", "program": "VASP 6.6.1", "values": {"volume": 13.39, "a": 5.436}, "minus_measured": {"volume": 0.19, "a": 0.026}, "volume_above_measured_percent": 1.5}], "meta-GGAs": [{"method": "LAK", "program": "VASP 6.6.1", "values": {"volume": 13.83, "a": 5.495}, "minus_measured": {"volume": 0.63, "a": 0.085}, "volume_above_measured_percent": 4.8}, {"method": "MS2", "program": "VASP 6.6.1", "values": {"volume": 13.22, "a": 5.413}, "minus_measured": {"volume": 0.02, "a": 0.003}, "volume_above_measured_percent": 0.2}, {"method": "revTPSS", "program": "VASP 6.6.1", "values": {"volume": 13.4, "a": 5.438}, "minus_measured": {"volume": 0.2, "a": 0.028}, "volume_above_measured_percent": 1.6}, {"method": "r²SCAN", "program": "our DFT code", "values": {"volume": 13.4, "a": 5.438}, "minus_measured": {"volume": 0.2, "a": 0.028}, "volume_above_measured_percent": 1.5, "vCPU_hours": 0.012, "longest_run": "Our DFT code, r²SCAN single point (3 atoms, 6×6×6 k-mesh, spin-polarised): 3 s on 4 vCPUs (Intel Xeon)"}, {"method": "r²SCAN", "program": "VASP 6.6.1", "values": {"volume": 13.42, "a": 5.441}, "minus_measured": {"volume": 0.22, "a": 0.031}, "volume_above_measured_percent": 1.7}, {"method": "r²SCAN+D3", "program": "our DFT code", "values": {"volume": 13.3, "a": 5.424}, "minus_measured": {"volume": 0.1, "a": 0.014}, "volume_above_measured_percent": 0.8, "vCPU_hours": 0.037, "longest_run": "Our DFT code, r²SCAN+D3 single point (3 atoms, 6×6×6 k-mesh, spin-polarised): 11 s on 4 vCPUs (Intel Xeon)"}, {"method": "r²SCAN+D4", "program": "our DFT code", "values": {"volume": 13.32, "a": 5.426}, "minus_measured": {"volume": 0.12, "a": 0.016}, "volume_above_measured_percent": 0.9, "vCPU_hours": 0.03, "longest_run": "Our DFT code, r²SCAN+D4 single point (3 atoms, 6×6×6 k-mesh, spin-polarised): 9 s on 4 vCPUs (Intel Xeon)"}, {"method": "r²SCAN+rVV10", "program": "our DFT code", "values": {"volume": 13.29, "a": 5.422}, "minus_measured": {"volume": 0.09, "a": 0.012}, "volume_above_measured_percent": 0.7, "vCPU_hours": 0.044, "longest_run": "Our DFT code, r²SCAN+rVV10 single point (3 atoms, 6×6×6 k-mesh, spin-polarised): 13 s on 4 vCPUs (Intel Xeon)"}, {"method": "SCAN", "program": "VASP 6.6.1", "values": {"volume": 13.3, "a": 5.425}, "minus_measured": {"volume": 0.1, "a": 0.015}, "volume_above_measured_percent": 0.8}, {"method": "r²SCAN, at 300 K with vibrations", "program": "Our DFT code; the learned potential PET-OMat", "structure_from": "r²SCAN", "calculation": "quasi-harmonic phonons", "notes": ["Learned potentials only chose its wavevectors and screened its stability."], "values": {"volume": 13.57}, "details": {"volume": "and 13.40 without them"}, "minus_measured": {"volume": 0.37}, "vCPU_hours": 1.9, "longest_run": "Our DFT code, r²SCAN single point (12 atoms, 160 k-points): 2.0 min on 4 vCPUs (Intel Xeon)"}], "hybrid functionals": [{"method": "B3LYP", "program": "our DFT code", "values": {"volume": 13.58, "a": 5.462}, "minus_measured": {"volume": 0.38, "a": 0.052}, "volume_above_measured_percent": 2.9, "vCPU_hours": 0.68, "longest_run": "Our DFT code, B3LYP single point with band energies (3 atoms, 6×6×6 k-mesh, bands at 4 k-points): 90 s on 16 vCPUs (Intel Xeon)"}, {"method": "HSE06", "program": "our DFT code", "values": {"volume": 13.08, "a": 5.394}, "minus_measured": {"volume": -0.12, "a": -0.016}, "volume_above_measured_percent": -0.9, "vCPU_hours": 0.56, "longest_run": "Our DFT code, HSE06 single point with band energies (3 atoms, 6×6×6 k-mesh, bands at 4 k-points): 80 s on 16 vCPUs (Intel Xeon)"}, {"method": "HSE06+D3", "program": "our DFT code", "values": {"volume": 12.8, "a": 5.356}, "minus_measured": {"volume": -0.4, "a": -0.054}, "volume_above_measured_percent": -3.0, "vCPU_hours": 0.48, "longest_run": "Our DFT code, HSE06+D3 relaxation (3 atoms, 5×5×5 k-mesh, 5 steps): 53 s on 16 vCPUs (Intel Xeon)"}, {"method": "HSEsol", "program": "our DFT code", "values": {"volume": 12.81, "a": 5.357}, "minus_measured": {"volume": -0.39, "a": -0.053}, "volume_above_measured_percent": -2.9, "vCPU_hours": 0.4, "longest_run": "Our DFT code, HSEsol single point with band energies (3 atoms, 6×6×6 k-mesh, bands at 4 k-points): 46 s on 16 vCPUs (Intel Xeon)"}, {"method": "PBE0", "program": "our DFT code", "values": {"volume": 13.09, "a": 5.396}, "minus_measured": {"volume": -0.11, "a": -0.014}, "volume_above_measured_percent": -0.8, "vCPU_hours": 0.44, "longest_run": "Our DFT code, PBE0 single point with band energies (3 atoms, 6×6×6 k-mesh, bands at 4 k-points): 53 s on 16 vCPUs (Intel Xeon)"}, {"method": "r²SCAN0", "program": "our DFT code", "values": {"volume": 13.04, "a": 5.389}, "minus_measured": {"volume": -0.16, "a": -0.021}, "volume_above_measured_percent": -1.2, "vCPU_hours": 0.39, "longest_run": "Our DFT code, r²SCAN0 relaxation (3 atoms, 5×5×5 k-mesh, 5 steps): 71 s on 16 vCPUs (Intel Xeon)"}, {"method": "r²SCANh", "program": "our DFT code", "values": {"volume": 13.24, "a": 5.416}, "minus_measured": {"volume": 0.04, "a": 0.006}, "volume_above_measured_percent": 0.3, "vCPU_hours": 0.58, "longest_run": "Our DFT code, r²SCANh single point with band energies (3 atoms, 6×6×6 k-mesh, bands at 4 k-points): 87 s on 16 vCPUs (Intel Xeon)"}], "quantum Monte Carlo and coupled clusters": [{"method": "AFQMC", "program": "Our DFT code; VASP 6.6.1", "structure_from": "r²SCAN", "calculation": "AFQMC on the volume", "qualified_as": {"volume": "in a supercell of 6 atoms, carried to the infinite crystal by the RPA"}, "uncertainty_of_the_calculation": {"volume": 0.16}, "notes": ["Our DFT code calculated the energy by auxiliary-field quantum Monte Carlo (AFQMC) at 12.12, 13.40 and 14.81 Å³ per atom, in a supercell of 6 atoms at one k-point, with a basis made from PBEsol's orbitals. VASP carried it to the infinite crystal by the random-phase approximation (RPA) on Hartree–Fock orbitals."], "values": {"volume": 13.13}, "minus_measured": {"volume": -0.07}}]}, "without_a_value": [{"methods": ["r²SCAN in ABINIT"], "why": "Our set-up doesn't run it."}, {"methods": ["r²SCAN-L in VASP"], "why": "Our set-up doesn't run it."}, {"methods": ["OFR2 in VASP"], "why": "Our set-up doesn't run it."}]}